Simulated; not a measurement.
{"formula": "HgCl2", "space_group": "Pnma", "property": "cell", "units": {"volume": "Å³ per atom", "a": "Å", "b": "Å", "c": "Å"}, "notes": ["The measured volume is a single paper's, mostly at room temperature, and other papers' can differ from it by 1 or 2%.", "A calculated cell leaves out zero-point and thermal expansion, unless its method names them.", "The starting structure is a measured one from the Crystallography Open Database, with 12 atoms in the primitive cell.", "A method without structure_from relaxed the crystal itself. Its time sums all of its runs on this crystal, with any search of magnetic orders. A method with structure_from starts from that ground state, whose runs its time leaves out, and so does one with relaxed_again_from, which then relaxes the crystal by its own method. Runs on elements and free atoms, which many crystals share, are mostly left out too. Machines differ, so like runs' times can differ severalfold. K-points are counted before symmetry."], "notes_on_several_methods": [{"methods": ["MACE-MPA-0 (a learned potential that was trained on PBE), at its own relaxed structure and not DFT's", "PET-MAD (a learned potential that was trained on r²SCAN), at its own relaxed structure and not DFT's", "PET-OMat (a learned potential that was trained on PBE), at its own relaxed structure and not DFT's", "PET-OMATPES (a learned potential that was trained on r²SCAN), at its own relaxed structure and not DFT's"], "note": "If its parts are held together only weakly, the volume can be far off, since the energy then changes little with the gaps between them and no potential has dispersion."}], "caution": "Some of these results are doubtful; see the notes after them.", "measured": [{"quantity": "volume", "value": 27.37, "conditions": "at an unlisted temperature", "source": "Wyckoff, Crystal Structures, volume 1, 1963; COD 9009212"}, {"quantity": "a", "value": 12.735, "conditions": "at an unlisted temperature", "source": "Wyckoff, Crystal Structures, volume 1, 1963; COD 9009212"}, {"quantity": "b", "value": 5.963, "conditions": "at an unlisted temperature", "source": "Wyckoff, Crystal Structures, volume 1, 1963; COD 9009212"}, {"quantity": "c", "value": 4.325, "conditions": "at an unlisted temperature", "source": "Wyckoff, Crystal Structures, volume 1, 1963; COD 9009212"}], "calculated": {"learned potentials": [{"method": "MACE-MPA-0 (a learned potential that was trained on PBE), at its own relaxed structure and not DFT's", "program": "UPET 0.3.1; MACE 0.3.16; ASE 3.30", "calculation": "a look by learned potentials", "values": {"volume": 33.69}, "minus_measured": {"volume": 6.32}, "vCPU_hours": 0.41, "longest_run": "The learned potentials MACE-MPA-0, PET-MAD, PET-OMat and PET-OMATPES, relaxation in each (14 atoms): 69 s on 4 vCPUs (Intel Xeon)", "time_is_shared_with": ["PET-MAD", "PET-OMATPES", "PET-OMat"]}, {"method": "PET-MAD (a learned potential that was trained on r²SCAN), at its own relaxed structure and not DFT's", "program": "UPET 0.3.1; MACE 0.3.16; ASE 3.30", "calculation": "a look by learned potentials", "values": {"volume": 28.66}, "minus_measured": {"volume": 1.29}, "vCPU_hours": 0.41, "longest_run": "The learned potentials MACE-MPA-0, PET-MAD, PET-OMat and PET-OMATPES, relaxation in each (14 atoms): 69 s on 4 vCPUs (Intel Xeon)", "time_is_shared_with": ["PET-OMATPES", "PET-OMat", "MACE-MPA-0"]}, {"method": "PET-OMat (a learned potential that was trained on PBE), at its own relaxed structure and not DFT's", "program": "UPET 0.3.1; MACE 0.3.16; ASE 3.30", "calculation": "a look by learned potentials", "values": {"volume": 33.54}, "minus_measured": {"volume": 6.17}, "vCPU_hours": 0.41, "longest_run": "The learned potentials MACE-MPA-0, PET-MAD, PET-OMat and PET-OMATPES, relaxation in each (14 atoms): 69 s on 4 vCPUs (Intel Xeon)", "time_is_shared_with": ["PET-MAD", "PET-OMATPES", "MACE-MPA-0"]}, {"method": "PET-OMATPES (a learned potential that was trained on r²SCAN), at its own relaxed structure and not DFT's", "program": "UPET 0.3.1; MACE 0.3.16; ASE 3.30", "calculation": "a look by learned potentials", "values": {"volume": 28.38}, "minus_measured": {"volume": 1.01}, "vCPU_hours": 0.41, "longest_run": "The learned potentials MACE-MPA-0, PET-MAD, PET-OMat and PET-OMATPES, relaxation in each (14 atoms): 69 s on 4 vCPUs (Intel Xeon)", "time_is_shared_with": ["PET-MAD", "PET-OMat", "MACE-MPA-0"]}], "the local density approximation": [{"method": "LDA", "program": "our DFT code", "values": {"volume": 24.42, "a": 12.305, "b": 5.724, "c": 4.161}, "minus_measured": {"volume": -2.95, "a": -0.43, "b": -0.239, "c": -0.164}, "volume_above_measured_percent": -10.8, "vCPU_hours": 0.22, "longest_run": "Our DFT code, LDA relaxation (12 atoms, 30 k-points, 11 steps): 60 s on 4 vCPUs (Intel Xeon)"}], "GGAs": [{"method": "AM05", "program": "VASP 6.6.1", "caution": "Some of these results are doubtful; see the notes after them.", "values": {"volume": 51.41}, "minus_measured": {"volume": 24.04}, "volume_above_measured_percent": 87.8}, {"method": "BLYP", "program": "our DFT code", "caution": "Some of these results are doubtful; see the notes after them.", "values": {"volume": 63.88}, "minus_measured": {"volume": 36.51}, "volume_above_measured_percent": 133.4, "vCPU_hours": 1.1, "longest_run": "Our DFT code, BLYP relaxation, unconverged (12 atoms, 24 k-points, 30 steps): 5.2 min on 4 vCPUs (AMD EPYC)"}, {"method": "PBE", "program": "VASP 6.6.1", "caution": "Some of these results are doubtful; see the notes after them.", "values": {"volume": 34.0, "a": 14.07, "b": 6.8, "c": 4.264}, "minus_measured": {"volume": 6.63, "a": 1.335, "b": 0.837, "c": -0.061}, "volume_above_measured_percent": 24.2}, {"method": "PBE", "program": "our DFT code", "caution": "Some of these results are doubtful; see the notes after them.", "values": {"volume": 34.04, "a": 14.221, "b": 6.783, "c": 4.234}, "minus_measured": {"volume": 6.67, "a": 1.486, "b": 0.82, "c": -0.091}, "volume_above_measured_percent": 24.4, "vCPU_hours": 0.48, "longest_run": "Our DFT code, PBE relaxation (12 atoms, 24 k-points, 21 steps): 3.6 min on 4 vCPUs (AMD EPYC)"}, {"method": "PBEsol", "program": "our DFT code", "caution": "Some of these results are doubtful; see the notes after them.", "values": {"volume": 28.09, "a": 13.7, "b": 6.16, "c": 3.995}, "minus_measured": {"volume": 0.72, "a": 0.965, "b": 0.197, "c": -0.33}, "volume_above_measured_percent": 2.6, "vCPU_hours": 0.54, "longest_run": "Our DFT code, PBEsol relaxation (12 atoms, 24 k-points, 27 steps): 4.1 min on 4 vCPUs (AMD EPYC)"}, {"method": "PBEsol", "program": "VASP 6.6.1", "caution": "Some of these results are doubtful; see the notes after them.", "values": {"volume": 28.13, "a": 13.637, "b": 6.177, "c": 4.007}, "minus_measured": {"volume": 0.76, "a": 0.902, "b": 0.214, "c": -0.318}, "volume_above_measured_percent": 2.8}, {"method": "revPBE", "program": "our DFT code", "caution": "Some of these results are doubtful; see the notes after them.", "values": {"volume": 53.47, "a": 15.693, "b": 8.48, "c": 4.821}, "minus_measured": {"volume": 26.1, "a": 2.958, "b": 2.517, "c": 0.496}, "volume_above_measured_percent": 95.4, "vCPU_hours": 0.9, "longest_run": "Our DFT code, revPBE relaxation, unconverged (12 atoms, 24 k-points, 30 steps): 4.1 min on 4 vCPUs (Intel Xeon)"}, {"method": "RPBE", "program": "our DFT code", "caution": "Some of these results are doubtful; see the notes after them.", "values": {"volume": 48.62, "a": 14.631, "b": 7.769, "c": 5.133}, "minus_measured": {"volume": 21.25, "a": 1.896, "b": 1.806, "c": 0.808}, "volume_above_measured_percent": 77.6, "vCPU_hours": 0.6, "longest_run": "Our DFT code, RPBE relaxation (12 atoms, 24 k-points, 29 steps): 5.7 min on 4 vCPUs (AMD EPYC)"}], "GGAs with dispersion forces": [{"method": "BEEF-vdW", "program": "VASP 6.6.1", "caution": "Some of these results are doubtful; see the notes after them.", "values": {"volume": 34.91, "a": 13.357, "b": 6.703, "c": 4.678}, "minus_measured": {"volume": 7.54, "a": 0.622, "b": 0.74, "c": 0.353}, "volume_above_measured_percent": 27.5}, {"method": "optB86b-vdW", "program": "VASP 6.6.1", "values": {"volume": 27.15, "a": 12.639, "b": 5.998, "c": 4.298}, "minus_measured": {"volume": -0.22, "a": -0.096, "b": 0.035, "c": -0.027}, "volume_above_measured_percent": -0.8}, {"method": "optB88-vdW", "program": "VASP 6.6.1", "values": {"volume": 27.47, "a": 12.68, "b": 6.019, "c": 4.319}, "minus_measured": {"volume": 0.1, "a": -0.055, "b": 0.056, "c": -0.006}, "volume_above_measured_percent": 0.4}, {"method": "PBE+D3", "program": "our DFT code", "values": {"volume": 27.74, "a": 12.69, "b": 6.042, "c": 4.341}, "minus_measured": {"volume": 0.37, "a": -0.045, "b": 0.079, "c": 0.016}, "volume_above_measured_percent": 1.3, "vCPU_hours": 0.25, "longest_run": "Our DFT code, PBE+D3 relaxation (12 atoms, 24 k-points, 11 steps): 74 s on 4 vCPUs (Intel Xeon)"}, {"method": "rev-vdW-DF2", "program": "VASP 6.6.1", "values": {"volume": 27.45, "a": 12.663, "b": 6.029, "c": 4.315}, "minus_measured": {"volume": 0.08, "a": -0.072, "b": 0.066, "c": -0.01}, "volume_above_measured_percent": 0.3}, {"method": "revPBE+D3", "program": "our DFT code", "values": {"volume": 27.49, "a": 12.633, "b": 6.019, "c": 4.339}, "minus_measured": {"volume": 0.12, "a": -0.102, "b": 0.056, "c": 0.014}, "volume_above_measured_percent": 0.4, "vCPU_hours": 0.29, "longest_run": "Our DFT code, revPBE+D3 relaxation (12 atoms, 24 k-points, 12 steps): 86 s on 4 vCPUs (Intel Xeon)"}, {"method": "rVV10", "program": "VASP 6.6.1", "values": {"volume": 27.04, "a": 12.67, "b": 5.956, "c": 4.299}, "minus_measured": {"volume": -0.33, "a": -0.065, "b": -0.007, "c": -0.026}, "volume_above_measured_percent": -1.2}, {"method": "vdW-DF-cx", "program": "VASP 6.6.1", "values": {"volume": 27.01, "a": 12.647, "b": 5.983, "c": 4.283}, "minus_measured": {"volume": -0.36, "a": -0.088, "b": 0.02, "c": -0.042}, "volume_above_measured_percent": -1.3}, {"method": "vdW-DF2", "program": "VASP 6.6.1", "values": {"volume": 30.36, "a": 13.029, "b": 6.251, "c": 4.473}, "minus_measured": {"volume": 2.99, "a": 0.294, "b": 0.288, "c": 0.148}, "volume_above_measured_percent": 10.9}, {"method": "vdW-DF3-opt2", "program": "VASP 6.6.1", "values": {"volume": 26.84, "a": 12.587, "b": 5.974, "c": 4.283}, "minus_measured": {"volume": -0.53, "a": -0.148, "b": 0.011, "c": -0.042}, "volume_above_measured_percent": -2.0}], "meta-GGAs": [{"method": "LAK", "program": "VASP 6.6.1", "values": {"volume": 28.11, "a": 12.82, "b": 6.003, "c": 4.383}, "minus_measured": {"volume": 0.74, "a": 0.085, "b": 0.04, "c": 0.058}, "volume_above_measured_percent": 2.7}, {"method": "MS2", "program": "VASP 6.6.1", "values": {"volume": 28.95, "a": 13.014, "b": 6.144, "c": 4.345}, "minus_measured": {"volume": 1.58, "a": 0.279, "b": 0.181, "c": 0.02}, "volume_above_measured_percent": 5.8}, {"method": "revTPSS", "program": "VASP 6.6.1", "caution": "Some of these results are doubtful; see the notes after them.", "values": {"volume": 37.45}, "minus_measured": {"volume": 10.08}, "volume_above_measured_percent": 36.8}, {"method": "r²SCAN", "program": "our DFT code", "values": {"volume": 28.16, "a": 12.879, "b": 6.023, "c": 4.357}, "minus_measured": {"volume": 0.79, "a": 0.144, "b": 0.06, "c": 0.032}, "volume_above_measured_percent": 2.9, "vCPU_hours": 0.34, "longest_run": "Our DFT code, r²SCAN relaxation (12 atoms, 24 k-points, 13 steps): 2.0 min on 4 vCPUs (Intel Xeon)"}, {"method": "r²SCAN", "program": "VASP 6.6.1", "values": {"volume": 28.2, "a": 12.877, "b": 6.041, "c": 4.35}, "minus_measured": {"volume": 0.83, "a": 0.142, "b": 0.078, "c": 0.025}, "volume_above_measured_percent": 3.0}, {"method": "r²SCAN", "program": "ABINIT 10.8.3", "values": {"volume": 28.15, "a": 12.9, "b": 5.973, "c": 4.385}, "minus_measured": {"volume": 0.78, "a": 0.165, "b": 0.01, "c": 0.06}, "volume_above_measured_percent": 2.9}, {"method": "r²SCAN+D3", "program": "our DFT code", "values": {"volume": 26.9, "a": 12.697, "b": 5.906, "c": 4.304}, "minus_measured": {"volume": -0.47, "a": -0.038, "b": -0.057, "c": -0.021}, "volume_above_measured_percent": -1.7, "vCPU_hours": 0.49, "longest_run": "Our DFT code, r²SCAN+D3 relaxation (12 atoms, 24 k-points, 17 steps): 3.1 min on 4 vCPUs (Intel Xeon)"}, {"method": "r²SCAN+D4", "program": "our DFT code", "values": {"volume": 27.18, "a": 12.737, "b": 5.93, "c": 4.317}, "minus_measured": {"volume": -0.19, "a": 0.002, "b": -0.033, "c": -0.008}, "volume_above_measured_percent": -0.7, "vCPU_hours": 0.44, "longest_run": "Our DFT code, r²SCAN+D4 relaxation (12 atoms, 24 k-points, 14 steps): 2.5 min on 4 vCPUs (Intel Xeon)"}, {"method": "r²SCAN+rVV10", "program": "our DFT code", "values": {"volume": 26.37, "a": 12.642, "b": 5.863, "c": 4.269}, "minus_measured": {"volume": -1.0, "a": -0.093, "b": -0.1, "c": -0.056}, "volume_above_measured_percent": -3.6, "vCPU_hours": 0.46, "longest_run": "Our DFT code, r²SCAN+rVV10 relaxation (12 atoms, 24 k-points, 11 steps): 1.7 min on 4 vCPUs (AMD EPYC)"}, {"method": "r²SCAN-L", "program": "VASP 6.6.1", "values": {"volume": 28.22, "a": 12.913, "b": 6.031, "c": 4.348}, "minus_measured": {"volume": 0.85, "a": 0.178, "b": 0.068, "c": 0.023}, "volume_above_measured_percent": 3.1}, {"method": "SCAN", "program": "VASP 6.6.1", "values": {"volume": 27.87, "a": 12.772, "b": 6.032, "c": 4.341}, "minus_measured": {"volume": 0.5, "a": 0.037, "b": 0.069, "c": 0.016}, "volume_above_measured_percent": 1.8}], "hybrid functionals": [{"method": "B3LYP", "program": "our DFT code", "caution": "Some of these results are doubtful; see the notes after them.", "values": {"volume": 37.85, "a": 15.237, "b": 6.901, "c": 4.319}, "minus_measured": {"volume": 10.48, "a": 2.502, "b": 0.938, "c": -0.006}, "volume_above_measured_percent": 38.3, "vCPU_hours": 2.4, "longest_run": "Our DFT code, B3LYP relaxation (12 atoms, 12 k-points, 20 steps): 6.1 min on 16 vCPUs (AMD EPYC)"}, {"method": "HSE06", "program": "our DFT code", "values": {"volume": 32.46, "a": 13.927, "b": 6.591, "c": 4.243}, "minus_measured": {"volume": 5.09, "a": 1.192, "b": 0.628, "c": -0.082}, "volume_above_measured_percent": 18.6, "vCPU_hours": 3.0, "longest_run": "Our DFT code, HSE06 relaxation (12 atoms, 12 k-points, 11 steps): 4.6 min on 16 vCPUs (AMD EPYC)"}, {"method": "HSE06", "program": "VASP 6.6.1", "values": {"volume": 31.94, "a": 13.311, "b": 6.393, "c": 4.505}, "minus_measured": {"volume": 4.57, "a": 0.576, "b": 0.43, "c": 0.18}, "volume_above_measured_percent": 16.7}, {"method": "HSE06+D3", "program": "our DFT code", "values": {"volume": 27.06, "a": 12.654, "b": 5.914, "c": 4.339}, "minus_measured": {"volume": -0.31, "a": -0.081, "b": -0.049, "c": 0.014}, "volume_above_measured_percent": -1.1, "vCPU_hours": 2.0, "longest_run": "Our DFT code, HSE06+D3 relaxation (12 atoms, 12 k-points, 8 steps): 4.1 min on 16 vCPUs (Intel Xeon)"}, {"method": "HSEsol", "program": "our DFT code", "values": {"volume": 27.65, "a": 12.876, "b": 5.967, "c": 4.318}, "minus_measured": {"volume": 0.28, "a": 0.141, "b": 0.004, "c": -0.007}, "volume_above_measured_percent": 1.0, "vCPU_hours": 1.5, "longest_run": "Our DFT code, HSEsol relaxation (12 atoms, 12 k-points, 6 steps): 3.4 min on 16 vCPUs (Intel Xeon)"}, {"method": "PBE0", "program": "our DFT code", "caution": "Some of these results are doubtful; see the notes after them.", "values": {"volume": 32.51, "a": 14.111, "b": 6.582, "c": 4.201}, "minus_measured": {"volume": 5.14, "a": 1.376, "b": 0.619, "c": -0.124}, "volume_above_measured_percent": 18.8, "vCPU_hours": 3.7, "longest_run": "Our DFT code, PBE0 relaxation (12 atoms, 12 k-points, 21 steps): 11 min on 16 vCPUs (AMD EPYC)"}, {"method": "r²SCAN0", "program": "our DFT code", "values": {"volume": 28.32, "a": 12.942, "b": 5.998, "c": 4.377}, "minus_measured": {"volume": 0.95, "a": 0.207, "b": 0.035, "c": 0.052}, "volume_above_measured_percent": 3.5, "vCPU_hours": 1.5, "longest_run": "Our DFT code, r²SCAN0 relaxation (12 atoms, 12 k-points, 7 steps): 3.6 min on 16 vCPUs (AMD EPYC)"}, {"method": "r²SCANh", "program": "our DFT code", "values": {"volume": 28.29, "a": 12.919, "b": 5.997, "c": 4.382}, "minus_measured": {"volume": 0.92, "a": 0.184, "b": 0.034, "c": 0.057}, "volume_above_measured_percent": 3.4, "vCPU_hours": 1.0, "longest_run": "Our DFT code, r²SCAN relaxation (12 atoms, 24 k-points, 13 steps): 2.0 min on 4 vCPUs (Intel Xeon)"}]}, "without_a_value": [{"methods": ["OFR2 in VASP"], "why": "Our set-up doesn't run it."}], "notes_on_the_results": {"notes_on_several_methods": [{"methods": ["AM05", "BLYP", "PBE", "PBEsol", "revPBE", "RPBE", "BEEF-vdW", "revTPSS", "B3LYP", "HSE06 in our DFT code", "PBE0"], "note": "Its relaxation moved far from the starting structure, so its bonding may differ from the real crystal's."}, {"methods": ["AM05", "BLYP", "PBE", "revPBE", "RPBE", "revTPSS", "B3LYP"], "note": "Its layers, chains or molecules are all but unbound in this functional, so its volume probably depends on where the relaxation stopped."}]}}